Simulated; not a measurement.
{"formula": "SrMgSnSe4", "space_group": "Fdd2", "property": "cell", "units": {"volume": "Å³ per atom", "a": "Å", "b": "Å", "c": "Å"}, "notes": ["The measured volume is a single paper's, mostly at room temperature, and other papers' can differ from it by 1 or 2%.", "A calculated cell leaves out zero-point and thermal expansion, unless its method names them.", "The starting structure is a measured one from the Crystallography Open Database, with 56 atoms in the primitive cell.", "A method without structure_from relaxed the crystal itself. Its time sums all of its runs on this crystal, with any search of magnetic orders. A method with structure_from starts from that ground state, whose runs its time leaves out, and so does one with relaxed_again_from, which then relaxes the crystal by its own method. Runs on elements and free atoms, which many crystals share, are mostly left out too. Machines differ, so like runs' times can differ severalfold. K-points are counted before symmetry."], "measured": [{"quantity": "volume", "value": 28.47, "conditions": "at an unlisted temperature", "source": "Assoud et al., Chemistry of Materials, 2004; COD 4000405"}, {"quantity": "a", "value": 21.76, "conditions": "at an unlisted temperature", "source": "Assoud et al., Chemistry of Materials, 2004; COD 4000405"}, {"quantity": "b", "value": 21.858, "conditions": "at an unlisted temperature", "source": "Assoud et al., Chemistry of Materials, 2004; COD 4000405"}, {"quantity": "c", "value": 13.406, "conditions": "at an unlisted temperature", "source": "Assoud et al., Chemistry of Materials, 2004; COD 4000405"}], "calculated": {"the local density approximation": [{"method": "LDA", "program": "our DFT code", "values": {"volume": 27.01, "a": 21.302, "b": 21.534, "c": 13.188}, "minus_measured": {"volume": -1.46, "a": -0.458, "b": -0.324, "c": -0.218}, "volume_above_measured_percent": -5.1, "vCPU_hours": 1.1, "longest_run": "Our DFT code, LDA single point (56 atoms, 3×3×3 k-mesh): 83 s on 16 vCPUs (Intel Xeon)"}], "GGAs": [{"method": "AM05", "program": "VASP 6.6.1", "values": {"volume": 28.73, "a": 21.768, "b": 22.066, "c": 13.396}, "minus_measured": {"volume": 0.26, "a": 0.008, "b": 0.208, "c": -0.01}, "volume_above_measured_percent": 0.9}, {"method": "BLYP", "program": "our DFT code", "values": {"volume": 31.96, "a": 22.709, "b": 22.848, "c": 13.798}, "minus_measured": {"volume": 3.49, "a": 0.949, "b": 0.99, "c": 0.392}, "volume_above_measured_percent": 12.3, "vCPU_hours": 1.8, "longest_run": "Our DFT code, BLYP single point with band energies (56 atoms, 9 k-points, bands at 29 k-points): 1.9 min on 16 vCPUs (Intel Xeon)"}, {"method": "PBE", "program": "VASP 6.6.1", "values": {"volume": 29.84, "a": 22.099, "b": 22.329, "c": 13.545}, "minus_measured": {"volume": 1.37, "a": 0.339, "b": 0.471, "c": 0.139}, "volume_above_measured_percent": 4.8}, {"method": "PBE", "program": "our DFT code", "values": {"volume": 29.82, "a": 22.095, "b": 22.32, "c": 13.546}, "minus_measured": {"volume": 1.35, "a": 0.335, "b": 0.462, "c": 0.14}, "volume_above_measured_percent": 4.8, "vCPU_hours": 1.4, "longest_run": "Our DFT code, PBE single point with band energies (56 atoms, 9 k-points, bands at 12 k-points): 1.7 min on 16 vCPUs (AMD EPYC)"}, {"method": "PBEsol", "program": "our DFT code", "values": {"volume": 28.07, "a": 21.585, "b": 21.843, "c": 13.335}, "minus_measured": {"volume": -0.4, "a": -0.175, "b": -0.015, "c": -0.071}, "volume_above_measured_percent": -1.4, "vCPU_hours": 1.4, "longest_run": "Our DFT code, PBEsol single point with band energies (56 atoms, 2×2×2 k-mesh, bands at 4 k-points): 1.9 min on 16 vCPUs (Intel Xeon)"}, {"method": "PBEsol", "program": "VASP 6.6.1", "values": {"volume": 28.1, "a": 21.595, "b": 21.856, "c": 13.337}, "minus_measured": {"volume": -0.37, "a": -0.165, "b": -0.002, "c": -0.069}, "volume_above_measured_percent": -1.3}, {"method": "revPBE", "program": "our DFT code", "values": {"volume": 31.04, "a": 22.409, "b": 22.677, "c": 13.683}, "minus_measured": {"volume": 2.57, "a": 0.649, "b": 0.819, "c": 0.277}, "volume_above_measured_percent": 9.1, "vCPU_hours": 1.2, "longest_run": "Our DFT code, revPBE single point with band energies (56 atoms, 9 k-points, bands at 14 k-points): 59 s on 16 vCPUs (AMD EPYC)"}, {"method": "RPBE", "program": "our DFT code", "values": {"volume": 31.48, "a": 22.525, "b": 22.793, "c": 13.734}, "minus_measured": {"volume": 3.01, "a": 0.765, "b": 0.935, "c": 0.328}, "volume_above_measured_percent": 10.6, "vCPU_hours": 1.4, "longest_run": "Our DFT code, RPBE single point with band energies (56 atoms, 9 k-points, bands at 14 k-points): 72 s on 16 vCPUs (AMD EPYC)"}], "GGAs with dispersion forces": [{"method": "BEEF-vdW", "program": "VASP 6.6.1", "values": {"volume": 30.53, "a": 22.303, "b": 22.443, "c": 13.661}, "minus_measured": {"volume": 2.06, "a": 0.543, "b": 0.585, "c": 0.255}, "volume_above_measured_percent": 7.2}, {"method": "optB86b-vdW", "program": "VASP 6.6.1", "values": {"volume": 28.66, "a": 21.758, "b": 21.941, "c": 13.448}, "minus_measured": {"volume": 0.19, "a": -0.002, "b": 0.083, "c": 0.042}, "volume_above_measured_percent": 0.7}, {"method": "optB88-vdW", "program": "VASP 6.6.1", "values": {"volume": 29.16, "a": 21.922, "b": 22.051, "c": 13.512}, "minus_measured": {"volume": 0.69, "a": 0.162, "b": 0.193, "c": 0.106}, "volume_above_measured_percent": 2.4}, {"method": "PBE+D3", "program": "our DFT code", "values": {"volume": 28.13, "a": 21.623, "b": 21.808, "c": 13.365}, "minus_measured": {"volume": -0.34, "a": -0.137, "b": -0.05, "c": -0.041}, "volume_above_measured_percent": -1.2, "vCPU_hours": 1.2, "longest_run": "Our DFT code, PBE+D3 relaxation (56 atoms, 9 k-points, 7 steps): 59 s on 16 vCPUs (AMD EPYC)"}, {"method": "rev-vdW-DF2", "program": "VASP 6.6.1", "values": {"volume": 28.8, "a": 21.81, "b": 21.974, "c": 13.462}, "minus_measured": {"volume": 0.33, "a": 0.05, "b": 0.116, "c": 0.056}, "volume_above_measured_percent": 1.2}, {"method": "revPBE+D3", "program": "our DFT code", "values": {"volume": 27.68, "a": 21.475, "b": 21.669, "c": 13.324}, "minus_measured": {"volume": -0.79, "a": -0.285, "b": -0.189, "c": -0.082}, "volume_above_measured_percent": -2.8, "vCPU_hours": 1.1, "longest_run": "Our DFT code, revPBE+D3 single point (56 atoms, 3×3×3 k-mesh): 63 s on 16 vCPUs (Intel Xeon)"}, {"method": "rVV10", "program": "VASP 6.6.1", "values": {"volume": 29.71, "a": 22.093, "b": 22.165, "c": 13.588}, "minus_measured": {"volume": 1.24, "a": 0.333, "b": 0.307, "c": 0.182}, "volume_above_measured_percent": 4.4}, {"method": "vdW-DF-cx", "program": "VASP 6.6.1", "values": {"volume": 28.28, "a": 21.626, "b": 21.849, "c": 13.405}, "minus_measured": {"volume": -0.19, "a": -0.134, "b": -0.009, "c": -0.001}, "volume_above_measured_percent": -0.7}, {"method": "vdW-DF2", "program": "VASP 6.6.1", "values": {"volume": 31.83, "a": 22.678, "b": 22.696, "c": 13.855}, "minus_measured": {"volume": 3.36, "a": 0.918, "b": 0.838, "c": 0.449}, "volume_above_measured_percent": 11.8}, {"method": "vdW-DF3-opt2", "program": "VASP 6.6.1", "values": {"volume": 28.58, "a": 21.741, "b": 21.918, "c": 13.435}, "minus_measured": {"volume": 0.11, "a": -0.019, "b": 0.06, "c": 0.029}, "volume_above_measured_percent": 0.4}], "meta-GGAs": [{"method": "LAK", "program": "VASP 6.6.1", "values": {"volume": 30.27, "a": 22.292, "b": 22.332, "c": 13.621}, "minus_measured": {"volume": 1.8, "a": 0.532, "b": 0.474, "c": 0.215}, "volume_above_measured_percent": 6.3}, {"method": "MS2", "program": "VASP 6.6.1", "values": {"volume": 28.98, "a": 21.837, "b": 22.079, "c": 13.463}, "minus_measured": {"volume": 0.51, "a": 0.077, "b": 0.221, "c": 0.057}, "volume_above_measured_percent": 1.8}, {"method": "r²SCAN", "program": "our DFT code", "values": {"volume": 29.27, "a": 21.968, "b": 22.122, "c": 13.489}, "minus_measured": {"volume": 0.8, "a": 0.208, "b": 0.264, "c": 0.083}, "volume_above_measured_percent": 2.8, "vCPU_hours": 1.6, "longest_run": "Our DFT code, r²SCAN single point (56 atoms, 3×3×3 k-mesh): 1.8 min on 16 vCPUs (Intel Xeon)"}, {"method": "r²SCAN", "program": "VASP 6.6.1", "values": {"volume": 29.23, "a": 21.964, "b": 22.115, "c": 13.481}, "minus_measured": {"volume": 0.76, "a": 0.204, "b": 0.257, "c": 0.075}, "volume_above_measured_percent": 2.7}, {"method": "r²SCAN", "program": "ABINIT 10.8.3", "values": {"volume": 29.25, "a": 21.963, "b": 22.116, "c": 13.49}, "minus_measured": {"volume": 0.78, "a": 0.203, "b": 0.258, "c": 0.084}, "volume_above_measured_percent": 2.8}, {"method": "r²SCAN+D3", "program": "our DFT code", "values": {"volume": 28.55, "a": 21.774, "b": 21.894, "c": 13.413}, "minus_measured": {"volume": 0.08, "a": 0.014, "b": 0.036, "c": 0.007}, "volume_above_measured_percent": 0.3, "vCPU_hours": 1.7, "longest_run": "Our DFT code, r²SCAN+D3 single point with band energies (56 atoms, 2×2×2 k-mesh, bands at 14 k-points): 2.7 min on 16 vCPUs (AMD EPYC)"}, {"method": "r²SCAN+D4", "program": "our DFT code", "values": {"volume": 28.79, "a": 21.842, "b": 21.972, "c": 13.438}, "minus_measured": {"volume": 0.32, "a": 0.082, "b": 0.114, "c": 0.032}, "volume_above_measured_percent": 1.1, "vCPU_hours": 1.6, "longest_run": "Our DFT code, r²SCAN+D4 single point (56 atoms, 3×3×3 k-mesh): 93 s on 16 vCPUs (Intel Xeon)"}, {"method": "r²SCAN+rVV10", "program": "our DFT code", "values": {"volume": 28.62, "a": 21.787, "b": 21.918, "c": 13.425}, "minus_measured": {"volume": 0.15, "a": 0.027, "b": 0.06, "c": 0.019}, "volume_above_measured_percent": 0.5, "vCPU_hours": 1.6, "longest_run": "Our DFT code, r²SCAN+rVV10 single point (56 atoms, 9 k-points, spin-polarised): 2.1 min on 16 vCPUs (Intel Xeon)"}, {"method": "SCAN", "program": "VASP 6.6.1", "values": {"volume": 28.84, "a": 21.85, "b": 22.001, "c": 13.439}, "minus_measured": {"volume": 0.37, "a": 0.09, "b": 0.143, "c": 0.033}, "volume_above_measured_percent": 1.3}], "hybrid functionals": [{"method": "B3LYP", "program": "our DFT code", "values": {"volume": 31.0, "a": 22.47, "b": 22.605, "c": 13.672}, "minus_measured": {"volume": 2.53, "a": 0.71, "b": 0.747, "c": 0.266}, "volume_above_measured_percent": 8.9, "vCPU_hours": 10, "longest_run": "Our DFT code, B3LYP single point with band energies (56 atoms, 4 k-points, bands at 2 k-points): 10 min on 32 vCPUs (Intel Xeon)"}, {"method": "HSE06", "program": "our DFT code", "values": {"volume": 29.28, "a": 21.941, "b": 22.186, "c": 13.473}, "minus_measured": {"volume": 0.81, "a": 0.181, "b": 0.328, "c": 0.067}, "volume_above_measured_percent": 2.9, "vCPU_hours": 7.6, "longest_run": "Our DFT code, r²SCAN single point with band energies (56 atoms, 9 k-points, bands at 12 k-points): 4.4 min on 16 vCPUs (Intel Xeon)"}, {"method": "HSE06", "program": "VASP 6.6.1", "values": {"volume": 29.24, "a": 21.966, "b": 22.161, "c": 13.457}, "minus_measured": {"volume": 0.77, "a": 0.206, "b": 0.303, "c": 0.051}, "volume_above_measured_percent": 2.7}, {"method": "HSE06+D3", "program": "our DFT code", "values": {"volume": 27.29, "a": 21.409, "b": 21.537, "c": 13.258}, "minus_measured": {"volume": -1.18, "a": -0.351, "b": -0.321, "c": -0.148}, "volume_above_measured_percent": -4.1, "vCPU_hours": 5.8, "longest_run": "Our DFT code, HSE06+D3 relaxation (56 atoms, 4 k-points, 5 steps): 4.0 min on 32 vCPUs (AMD EPYC)"}, {"method": "HSEsol", "program": "our DFT code", "values": {"volume": 28.13, "a": 21.649, "b": 21.828, "c": 13.335}, "minus_measured": {"volume": -0.34, "a": -0.111, "b": -0.03, "c": -0.071}, "volume_above_measured_percent": -1.2, "vCPU_hours": 26, "longest_run": "Our DFT code, HSEsol relaxation (56 atoms, 4 k-points, 5 steps): 30 min on 32 vCPUs (AMD EPYC)"}, {"method": "PBE0", "program": "our DFT code", "values": {"volume": 29.23, "a": 21.936, "b": 22.158, "c": 13.472}, "minus_measured": {"volume": 0.76, "a": 0.176, "b": 0.3, "c": 0.066}, "volume_above_measured_percent": 2.7, "vCPU_hours": 6.9, "longest_run": "Our DFT code, PBE0 relaxation (56 atoms, 4 k-points, 5 steps): 5.2 min on 32 vCPUs (Intel Xeon)"}, {"method": "r²SCAN0", "program": "our DFT code", "values": {"volume": 29.0, "a": 21.904, "b": 22.058, "c": 13.444}, "minus_measured": {"volume": 0.53, "a": 0.144, "b": 0.2, "c": 0.038}, "volume_above_measured_percent": 1.9, "vCPU_hours": 7.4, "longest_run": "Our DFT code, r²SCAN single point with band energies (56 atoms, 9 k-points, bands at 28 k-points): 6.3 min on 16 vCPUs (Intel Xeon)"}, {"method": "r²SCANh", "program": "our DFT code", "values": {"volume": 29.16, "a": 21.943, "b": 22.105, "c": 13.468}, "minus_measured": {"volume": 0.69, "a": 0.183, "b": 0.247, "c": 0.062}, "volume_above_measured_percent": 2.5, "vCPU_hours": 6.5, "longest_run": "Our DFT code, r²SCANh single point with band energies (56 atoms, 4 k-points, bands at 2 k-points): 4.1 min on 32 vCPUs (Intel Xeon)"}]}, "without_a_value": [{"methods": ["revTPSS in VASP"], "why": "Our set-up doesn't run it."}, {"methods": ["r²SCAN-L in VASP"], "why": "Our set-up doesn't run it."}, {"methods": ["OFR2 in VASP"], "why": "It gave no result. The electrons did not reach self-consistency."}]}